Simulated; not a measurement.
{"formula": "PbTe", "space_group": "Fm-3m", "property": "formation and cohesive energy", "units": {"formation energy": "eV per atom", "cohesive energy": "eV per atom"}, "notes": ["A measured enthalpy of formation is usually for about 298 K, and from the elements in their standard states. It includes zero-point motion and the heat that the compound and its elements take up from 0 K, which a calculated formation energy leaves out.", "The measured volume is a single paper's, mostly at room temperature, and other papers' can differ from it by 1 or 2%.", "The starting structure is a measured one from the Crystallography Open Database, with 2 atoms in the primitive cell.", "A method without structure_from relaxed the crystal itself. Its time sums all of its runs on this crystal, with any search of magnetic orders. A method with structure_from starts from that ground state, whose runs its time leaves out, and so does one with relaxed_again_from, which then relaxes the crystal by its own method. Runs on elements and free atoms, which many crystals share, are mostly left out too. Machines differ, so like runs' times can differ severalfold. K-points are counted before symmetry."], "measured": [{"quantity": "enthalpy of formation", "value": -0.366, "conditions": "at 298 K, taken here to be of the form with space group Fm-3m", "source": "quoted by Wikipedia"}, {"quantity": "cohesive energy", "value": 2.46, "conditions": "as an enthalpy, which we made from the first enthalpy of formation above and the elements' measured enthalpies of atomisation at 298 K", "source": "for the elements, Cox et al., CODATA Key Values for Thermodynamics, 1989; Grønvold et al., The Actinide Chalcogenides, 1984, as quoted by Chandrasekharaiah and Margrave, J. Phys. Chem. Ref. Data 23, 499, 1994", "remark": "Vibrations, and the free atoms' spin–orbit coupling, usually put such a value below the cohesive energy that is calculated without them, most of all with light or with heavy elements."}], "calculated": {"the local density approximation": [{"method": "LDA", "program": "our DFT code", "notes": ["Its PAW files were made for PBE, and in tests two programs' LDA formation energies typically differed by 0.01 eV per atom, and by 0.02 in oxides."], "values": {"formation energy": -0.358}, "minus_measured": {"formation energy": 0.008}, "volume_above_measured_percent": -3.4, "vCPU_hours": 0.018, "longest_run": "Our DFT code, LDA single point (2 atoms, 8×8×8 k-mesh): 6 s on 4 vCPUs (Intel Xeon)"}], "GGAs": [{"method": "AM05", "program": "VASP 6.6.1", "values": {"formation energy": -0.368}, "minus_measured": {"formation energy": -0.002}, "volume_above_measured_percent": 0.6}, {"method": "BLYP", "program": "our DFT code", "values": {"formation energy": -0.461}, "minus_measured": {"formation energy": -0.095}, "volume_above_measured_percent": 13.7, "vCPU_hours": 0.03, "longest_run": "Our DFT code, BLYP relaxation (2 atoms, 8×8×8 k-mesh, 2 steps): 11 s on 4 vCPUs (Intel Xeon)"}, {"method": "PBE", "program": "VASP 6.6.1", "values": {"formation energy": -0.406}, "minus_measured": {"formation energy": -0.04}, "volume_above_measured_percent": 5.4}, {"method": "PBE", "program": "our DFT code", "values": {"formation energy": -0.406}, "minus_measured": {"formation energy": -0.04}, "volume_above_measured_percent": 5.5, "vCPU_hours": 0.0089, "longest_run": "Our DFT code, PBE single point (2 atoms, 5×5×5 k-mesh, spin-polarised): 2 s on 4 vCPUs (Intel Xeon)"}, {"method": "PBEsol", "program": "our DFT code", "values": {"formation energy": -0.366}, "minus_measured": {"formation energy": 0.0}, "volume_above_measured_percent": -0.5, "vCPU_hours": 0.016, "longest_run": "Our DFT code, PBEsol single point with band energies (2 atoms, 7×7×7 k-mesh, bands at 72 k-points): 5 s on 4 vCPUs (Intel Xeon)"}, {"method": "PBEsol", "program": "VASP 6.6.1", "values": {"formation energy": -0.365}, "minus_measured": {"formation energy": 0.001}, "volume_above_measured_percent": -0.5}, {"method": "revPBE", "program": "our DFT code", "values": {"formation energy": -0.421}, "minus_measured": {"formation energy": -0.055}, "volume_above_measured_percent": 8.4, "vCPU_hours": 0.032, "longest_run": "Our DFT code, revPBE relaxation (2 atoms, 8×8×8 k-mesh, 2 steps): 16 s on 4 vCPUs (Intel Xeon)"}, {"method": "RPBE", "program": "our DFT code", "values": {"formation energy": -0.417}, "minus_measured": {"formation energy": -0.051}, "volume_above_measured_percent": 9.6, "vCPU_hours": 0.021, "longest_run": "Our DFT code, RPBE relaxation (2 atoms, 5×5×5 k-mesh, 5 steps): 7 s on 4 vCPUs (Intel Xeon)"}], "GGAs with dispersion forces": [{"method": "BEEF-vdW", "program": "VASP 6.6.1", "values": {"formation energy": -0.421}, "minus_measured": {"formation energy": -0.055}, "volume_above_measured_percent": 8.9}, {"method": "optB86b-vdW", "program": "VASP 6.6.1", "values": {"formation energy": -0.387}, "minus_measured": {"formation energy": -0.021}, "volume_above_measured_percent": 2.4}, {"method": "optB88-vdW", "program": "VASP 6.6.1", "values": {"formation energy": -0.414}, "minus_measured": {"formation energy": -0.048}, "volume_above_measured_percent": 4.8}, {"method": "PBE+D3", "program": "our DFT code", "values": {"formation energy": -0.38}, "minus_measured": {"formation energy": -0.014}, "volume_above_measured_percent": 0.7, "vCPU_hours": 0.01, "longest_run": "Our DFT code, PBE+D3 single point (2 atoms, 5×5×5 k-mesh, spin-polarised): 2 s on 4 vCPUs (Intel Xeon)"}, {"method": "rev-vdW-DF2", "program": "VASP 6.6.1", "values": {"formation energy": -0.39}, "minus_measured": {"formation energy": -0.024}, "volume_above_measured_percent": 3.0}, {"method": "revPBE+D3", "program": "our DFT code", "values": {"formation energy": -0.372}, "minus_measured": {"formation energy": -0.006}, "volume_above_measured_percent": -0.6, "vCPU_hours": 0.018, "longest_run": "Our DFT code, revPBE+D3 single point (2 atoms, 8×8×8 k-mesh): 5 s on 4 vCPUs (Intel Xeon)"}, {"method": "rVV10", "program": "VASP 6.6.1", "values": {"formation energy": -0.398}, "minus_measured": {"formation energy": -0.032}, "volume_above_measured_percent": 7.3}, {"method": "vdW-DF-cx", "program": "VASP 6.6.1", "values": {"formation energy": -0.369}, "minus_measured": {"formation energy": -0.003}, "volume_above_measured_percent": 0.5}, {"method": "vdW-DF2", "program": "VASP 6.6.1", "values": {"formation energy": -0.46}, "minus_measured": {"formation energy": -0.094}, "volume_above_measured_percent": 16.6}, {"method": "vdW-DF3-opt2", "program": "VASP 6.6.1", "values": {"formation energy": -0.385}, "minus_measured": {"formation energy": -0.019}, "volume_above_measured_percent": 2.4}], "meta-GGAs": [{"method": "LAK", "program": "VASP 6.6.1", "values": {"formation energy": -0.484}, "minus_measured": {"formation energy": -0.118}, "volume_above_measured_percent": 12.5}, {"method": "MS2", "program": "VASP 6.6.1", "values": {"formation energy": -0.359}, "minus_measured": {"formation energy": 0.007}, "volume_above_measured_percent": -0.5}, {"method": "OFR2", "program": "VASP 6.6.1", "notes": ["In our tests this functional took one or more elements, which it isn't run on, to energies that seem too low by over 0.1 eV per atom. A compound could do the same."], "values": {"formation energy": -0.458}, "minus_measured": {"formation energy": -0.092}, "volume_above_measured_percent": 0.1}, {"method": "revTPSS", "program": "VASP 6.6.1", "notes": ["In our tests this functional took one or more elements, which it isn't run on, to energies that seem too low by over 0.1 eV per atom. A compound could do the same."], "values": {"formation energy": -0.377}, "minus_measured": {"formation energy": -0.011}, "volume_above_measured_percent": 2.2}, {"method": "r²SCAN", "program": "our DFT code", "values": {"formation energy": -0.504, "cohesive energy": 3.05}, "minus_measured": {"formation energy": -0.138, "cohesive energy": 0.59}, "volume_above_measured_percent": 3.9, "vCPU_hours": 0.016, "longest_run": "Our DFT code, r²SCAN relaxation (2 atoms, 5×5×5 k-mesh, 4 steps): 5 s on 4 vCPUs (Intel Xeon)"}, {"method": "r²SCAN", "program": "VASP 6.6.1", "values": {"formation energy": -0.505, "cohesive energy": 3.04}, "minus_measured": {"formation energy": -0.139, "cohesive energy": 0.58}, "volume_above_measured_percent": 4.0}, {"method": "r²SCAN", "program": "ABINIT 10.8.3", "values": {"formation energy": -0.51}, "minus_measured": {"formation energy": -0.144}, "volume_above_measured_percent": 4.1}, {"method": "r²SCAN+D3", "program": "our DFT code", "values": {"formation energy": -0.495}, "minus_measured": {"formation energy": -0.129}, "volume_above_measured_percent": 1.8, "vCPU_hours": 0.021, "longest_run": "Our DFT code, r²SCAN+D3 single point with band energies (2 atoms, 5×5×5 k-mesh, bands at 47 k-points): 5 s on 4 vCPUs (Intel Xeon)"}, {"method": "r²SCAN+D4", "program": "our DFT code", "values": {"formation energy": -0.5}, "minus_measured": {"formation energy": -0.134}, "volume_above_measured_percent": 2.6, "vCPU_hours": 0.029, "longest_run": "Our DFT code, r²SCAN+D4 single point (2 atoms, 8×8×8 k-mesh): 9 s on 4 vCPUs (Intel Xeon)"}, {"method": "r²SCAN+rVV10", "program": "our DFT code", "values": {"formation energy": -0.489, "cohesive energy": 3.29}, "minus_measured": {"formation energy": -0.123, "cohesive energy": 0.83}, "volume_above_measured_percent": 1.8, "vCPU_hours": 0.042, "longest_run": "Our DFT code, r²SCAN+rVV10 relaxation (2 atoms, 5×5×5 k-mesh, 5 steps): 10 s on 4 vCPUs (Intel Xeon)"}, {"method": "r²SCAN-L", "program": "VASP 6.6.1", "notes": ["In our tests this functional took one or more elements, which it isn't run on, to energies that seem too low by over 0.1 eV per atom. A compound could do the same."], "values": {"formation energy": -0.504}, "minus_measured": {"formation energy": -0.138}, "volume_above_measured_percent": 4.8}, {"method": "SCAN", "program": "VASP 6.6.1", "values": {"formation energy": -0.381}, "minus_measured": {"formation energy": -0.015}, "volume_above_measured_percent": 1.9}, {"method": "r²SCAN+rVV10, corrected for spin–orbit coupling", "program": "our DFT code", "structure_from": "r²SCAN+rVV10", "spin_orbit_shift_from": {"formation energy": "r²SCAN+rVV10+SOC in our DFT code"}, "values": {"formation energy": -0.394}, "minus_measured": {"formation energy": -0.028}, "vCPU_hours": 0.059, "longest_run": "Our DFT code, r²SCAN+rVV10+SOC single point with band energies (2 atoms, 5×5×5 k-mesh, with a search for the band edges over many further k-points): 38 s on 4 vCPUs (Intel Xeon)"}, {"method": "r²SCAN, corrected for spin–orbit coupling", "program": "our DFT code", "structure_from": "r²SCAN", "spin_orbit_shift_from": {"formation energy": "r²SCAN+SOC in our DFT code"}, "values": {"formation energy": -0.406}, "minus_measured": {"formation energy": -0.04}, "vCPU_hours": 0.012, "longest_run": "Our DFT code, r²SCAN+SOC single point with band energies (2 atoms, 5×5×5 k-mesh, with a search for the band edges over many further k-points): 8 s on 4 vCPUs (AMD EPYC 9R45)"}], "hybrid functionals": [{"method": "B3LYP", "program": "our DFT code", "values": {"formation energy": -0.512}, "minus_measured": {"formation energy": -0.146}, "volume_above_measured_percent": 10.2, "vCPU_hours": 0.14, "longest_run": "Our DFT code, B3LYP single point with band energies (2 atoms, 6×6×6 k-mesh, bands at 1 k-point): 15 s on 16 vCPUs (Intel Xeon)"}, {"method": "HSE06", "program": "our DFT code", "values": {"formation energy": -0.469}, "minus_measured": {"formation energy": -0.103}, "volume_above_measured_percent": 2.8, "vCPU_hours": 0.12, "longest_run": "Our DFT code, HSE06 single point with band energies (2 atoms, 6×6×6 k-mesh, bands at 1 k-point): 11 s on 16 vCPUs (Intel Xeon)"}, {"method": "HSE06", "program": "VASP 6.6.1", "values": {"formation energy": -0.478}, "minus_measured": {"formation energy": -0.112}, "volume_above_measured_percent": 3.0}, {"method": "HSE06+D3", "program": "our DFT code", "values": {"formation energy": -0.438}, "minus_measured": {"formation energy": -0.072}, "volume_above_measured_percent": -2.8, "vCPU_hours": 0.21, "longest_run": "Our DFT code, HSE06 single point with band energies (2 atoms, 6×6×6 k-mesh, bands at 1 k-point): 22 s on 16 vCPUs (Intel Xeon)"}, {"method": "HSEsol", "program": "our DFT code", "values": {"formation energy": -0.446}, "minus_measured": {"formation energy": -0.08}, "volume_above_measured_percent": -0.6, "vCPU_hours": 0.18, "longest_run": "Our DFT code, HSEsol single point with band energies (2 atoms, 6×6×6 k-mesh, bands at 1 k-point): 21 s on 16 vCPUs (Intel Xeon)"}, {"method": "PBE0", "program": "our DFT code", "values": {"formation energy": -0.485}, "minus_measured": {"formation energy": -0.119}, "volume_above_measured_percent": 2.9, "vCPU_hours": 0.1, "longest_run": "Our DFT code, PBE0 relaxation (2 atoms, 4×4×4 k-mesh, 3 steps): 9 s on 16 vCPUs (Intel Xeon)"}, {"method": "r²SCAN0", "program": "our DFT code", "values": {"formation energy": -0.544}, "minus_measured": {"formation energy": -0.178}, "volume_above_measured_percent": 2.7, "vCPU_hours": 0.21, "longest_run": "Our DFT code, r²SCAN0 single point with band energies (2 atoms, 6×6×6 k-mesh, bands at 1 k-point): 29 s on 16 vCPUs (Intel Xeon)"}, {"method": "r²SCANh", "program": "our DFT code", "values": {"formation energy": -0.522}, "minus_measured": {"formation energy": -0.156}, "volume_above_measured_percent": 3.2, "vCPU_hours": 0.15, "longest_run": "Our DFT code, r²SCANh single point with band energies (2 atoms, 6×6×6 k-mesh, bands at 1 k-point): 22 s on 16 vCPUs (Intel Xeon)"}, {"method": "HSE06, corrected for spin–orbit coupling", "program": "our DFT code", "structure_from": "HSE06", "spin_orbit_shift_from": {"formation energy": "r²SCAN+SOC in our DFT code"}, "values": {"formation energy": -0.371}, "minus_measured": {"formation energy": -0.005}, "vCPU_hours": 3.2, "longest_run": "Our DFT code, HSE06+SOC single point with band energies (2 atoms, 6×6×6 k-mesh, bands at 7 k-points): 3.8 min on 16 vCPUs (Intel Xeon)"}]}}